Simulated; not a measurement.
{"formula": "Co3S4", "space_group": "Fd-3m", "property": "cell", "units": {"volume": "Å³ per atom", "a": "Å"}, "notes": ["The measured volume is a single paper's, mostly at room temperature, and other papers' can differ from it by 1 or 2%.", "A calculated cell leaves out zero-point and thermal expansion, unless its method names them.", "The starting structure is a measured one from the Crystallography Open Database, with 14 atoms in the primitive cell.", "The ground states with a U are in PBE+U (U = 3.32 eV on Co).", "Each ground state has the lowest of a few collinear magnetic orders, which needn't be the real crystal's.", "A method without structure_from relaxed the crystal itself. Its time sums all of its runs on this crystal, with any search of magnetic orders. A method with structure_from starts from that ground state, whose runs its time leaves out, and so does one with relaxed_again_from, which then relaxes the crystal by its own method. Runs on elements and free atoms, which many crystals share, are mostly left out too. Machines differ, so like runs' times can differ severalfold. K-points are counted before symmetry."], "notes_on_several_methods": [{"methods": ["BLYP", "PBE in VASP 6.6.1", "revPBE", "RPBE", "BEEF-vdW", "optB88-vdW", "rVV10", "revTPSS"], "note": "The ground state's runs didn't search the filling of the open d or f shell, so a state of lower energy, perhaps with a gap, may have been missed."}], "measured": [{"quantity": "volume", "value": 14.84, "conditions": "at an unlisted temperature", "source": "Lundqvist and Westgren, Zeitschrift für anorganische und allgemeine Chemie, 1938; COD 1011005", "remark": "Cells that old were often given in kX units, and so may be 0.2% too short."}, {"quantity": "a", "value": 9.401, "conditions": "at an unlisted temperature", "source": "Lundqvist and Westgren, Zeitschrift für anorganische und allgemeine Chemie, 1938; COD 1011005"}], "calculated": {"learned potentials": [{"method": "MACE-MPA-0 (a learned potential that was trained on PBE), at its own relaxed structure and not DFT's", "program": "UPET 0.3.1; MACE 0.3.16; ASE 3.30", "calculation": "a look by learned potentials", "values": {"volume": 14.29}, "minus_measured": {"volume": -0.55}, "vCPU_hours": 0.41, "longest_run": "The learned potentials MACE-MPA-0, PET-MAD, PET-OMat and PET-OMATPES, relaxation in each (32 atoms): 1.9 min on 4 vCPUs (AMD EPYC)", "time_is_shared_with": ["PET-OMATPES", "PET-OMat"]}, {"method": "PET-OMat (a learned potential that was trained on PBE), at its own relaxed structure and not DFT's", "program": "UPET 0.3.1; MACE 0.3.16; ASE 3.30", "calculation": "a look by learned potentials", "values": {"volume": 14.3}, "minus_measured": {"volume": -0.54}, "vCPU_hours": 0.41, "longest_run": "The learned potentials MACE-MPA-0, PET-MAD, PET-OMat and PET-OMATPES, relaxation in each (32 atoms): 1.9 min on 4 vCPUs (AMD EPYC)", "time_is_shared_with": ["PET-OMATPES", "MACE-MPA-0"]}, {"method": "PET-OMATPES (a learned potential that was trained on r²SCAN), at its own relaxed structure and not DFT's", "program": "UPET 0.3.1; MACE 0.3.16; ASE 3.30", "calculation": "a look by learned potentials", "values": {"volume": 14.04}, "minus_measured": {"volume": -0.8}, "vCPU_hours": 0.41, "longest_run": "The learned potentials MACE-MPA-0, PET-MAD, PET-OMat and PET-OMATPES, relaxation in each (32 atoms): 1.9 min on 4 vCPUs (AMD EPYC)", "time_is_shared_with": ["PET-OMat", "MACE-MPA-0"]}], "the local density approximation": [{"method": "LDA", "program": "our DFT code", "values": {"volume": 13.31, "a": 9.068}, "minus_measured": {"volume": -1.53, "a": -0.333}, "volume_above_measured_percent": -10.3, "magnetic_order": "none", "vCPU_hours": 0.45, "longest_run": "Our DFT code, LDA single point (28 atoms, 108 k-points, spin-polarised, light settings): 74 s on 4 vCPUs (Intel Xeon)"}], "GGAs": [{"method": "AM05", "program": "VASP 6.6.1", "values": {"volume": 13.63, "a": 9.14}, "minus_measured": {"volume": -1.21, "a": -0.261}, "volume_above_measured_percent": -8.1, "magnetic_order": "none"}, {"method": "BLYP", "program": "our DFT code", "values": {"volume": 15.76, "a": 9.592}, "minus_measured": {"volume": 0.92, "a": 0.191}, "volume_above_measured_percent": 6.2, "magnetic_order": "antiferromagnetic", "vCPU_hours": 1.1, "longest_run": "Our DFT code, BLYP relaxation (14 atoms, 6×6×6 k-mesh, spin-polarised, 5 steps): 35 s on 16 vCPUs (Intel Xeon)"}, {"method": "PBE", "program": "VASP 6.6.1", "values": {"volume": 14.35, "a": 9.298}, "minus_measured": {"volume": -0.49, "a": -0.103}, "volume_above_measured_percent": -3.3, "magnetic_order": "antiferromagnetic, undecided"}, {"method": "PBE", "program": "our DFT code", "values": {"volume": 14.33, "a": 9.292}, "minus_measured": {"volume": -0.51, "a": -0.109}, "volume_above_measured_percent": -3.4, "magnetic_order": "none", "vCPU_hours": 0.8, "longest_run": "Our DFT code, PBE single point (14 atoms, 432 k-points, spin-polarised): 35 s on 4 vCPUs (Intel Xeon)"}, {"method": "PBEsol", "program": "our DFT code", "values": {"volume": 13.67, "a": 9.148}, "minus_measured": {"volume": -1.17, "a": -0.253}, "volume_above_measured_percent": -7.9, "magnetic_order": "none", "vCPU_hours": 0.5, "longest_run": "Our DFT code, PBEsol single point (28 atoms, 108 k-points, spin-polarised, light settings): 45 s on 4 vCPUs (AMD EPYC)"}, {"method": "PBEsol", "program": "VASP 6.6.1", "values": {"volume": 13.69, "a": 9.152}, "minus_measured": {"volume": -1.15, "a": -0.249}, "volume_above_measured_percent": -7.8, "magnetic_order": "none"}, {"method": "revPBE", "program": "our DFT code", "values": {"volume": 14.85, "a": 9.404}, "minus_measured": {"volume": 0.01, "a": 0.003}, "volume_above_measured_percent": 0.1, "magnetic_order": "antiferromagnetic", "vCPU_hours": 0.83, "longest_run": "Our DFT code, revPBE relaxation (28 atoms, 96 k-points, spin-polarised, 6 steps): 32 s on 16 vCPUs (AMD EPYC)"}, {"method": "RPBE", "program": "our DFT code", "values": {"volume": 15.09, "a": 9.455}, "minus_measured": {"volume": 0.25, "a": 0.054}, "volume_above_measured_percent": 1.7, "magnetic_order": "antiferromagnetic", "vCPU_hours": 1.1, "longest_run": "Our DFT code, RPBE relaxation (14 atoms, 6×6×6 k-mesh, spin-polarised, 8 steps): 49 s on 16 vCPUs (Intel Xeon)"}], "GGAs with dispersion forces": [{"method": "BEEF-vdW", "program": "VASP 6.6.1", "values": {"volume": 15.12, "a": 9.461}, "minus_measured": {"volume": 0.28, "a": 0.06}, "volume_above_measured_percent": 1.9, "magnetic_order": "antiferromagnetic"}, {"method": "optB86b-vdW", "program": "VASP 6.6.1", "values": {"volume": 14.12, "a": 9.246}, "minus_measured": {"volume": -0.72, "a": -0.155}, "volume_above_measured_percent": -4.9, "magnetic_order": "none"}, {"method": "optB88-vdW", "program": "VASP 6.6.1", "values": {"volume": 14.55, "a": 9.34}, "minus_measured": {"volume": -0.29, "a": -0.061}, "volume_above_measured_percent": -1.9, "magnetic_order": "antiferromagnetic, undecided"}, {"method": "PBE+D3", "program": "our DFT code", "caution": "Some of these results are doubtful; see the notes after them.", "values": {"volume": 13.87, "a": 9.192}, "minus_measured": {"volume": -0.97, "a": -0.209}, "volume_above_measured_percent": -6.5, "magnetic_order": "none", "vCPU_hours": 0.61, "longest_run": "Our DFT code, PBE+D3 single point (28 atoms, 108 k-points, spin-polarised, light settings): 45 s on 4 vCPUs (AMD EPYC)", "notes_on_the_results": {"notes": ["D3's coefficients change steeply with this crystal's size, which may have given it a false cell, energy, modulus or magnetic order."]}}, {"method": "rev-vdW-DF2", "program": "VASP 6.6.1", "values": {"volume": 14.16, "a": 9.255}, "minus_measured": {"volume": -0.68, "a": -0.146}, "volume_above_measured_percent": -4.6, "magnetic_order": "none"}, {"method": "rVV10", "program": "VASP 6.6.1", "values": {"volume": 14.95, "a": 9.425}, "minus_measured": {"volume": 0.11, "a": 0.024}, "volume_above_measured_percent": 0.8, "magnetic_order": "antiferromagnetic"}, {"method": "vdW-DF-cx", "program": "VASP 6.6.1", "values": {"volume": 13.88, "a": 9.194}, "minus_measured": {"volume": -0.96, "a": -0.207}, "volume_above_measured_percent": -6.5, "magnetic_order": "none"}, {"method": "vdW-DF2", "program": "VASP 6.6.1", "values": {"volume": 16.47, "a": 9.734}, "minus_measured": {"volume": 1.63, "a": 0.333}, "volume_above_measured_percent": 11.0, "magnetic_order": "antiferromagnetic, undecided"}, {"method": "vdW-DF3-opt2", "program": "VASP 6.6.1", "values": {"volume": 14.09, "a": 9.241}, "minus_measured": {"volume": -0.75, "a": -0.16}, "volume_above_measured_percent": -5.0, "magnetic_order": "none"}], "meta-GGAs": [{"method": "LAK", "program": "VASP 6.6.1", "values": {"volume": 16.2, "a": 9.68}, "minus_measured": {"volume": 1.36, "a": 0.279}, "volume_above_measured_percent": 9.2, "magnetic_order": "antiferromagnetic"}, {"method": "MS2", "program": "VASP 6.6.1", "values": {"volume": 15.41, "a": 9.521}, "minus_measured": {"volume": 0.57, "a": 0.12}, "volume_above_measured_percent": 3.9, "magnetic_order": "antiferromagnetic"}, {"method": "OFR2", "program": "VASP 6.6.1", "values": {"volume": 14.47, "a": 9.323}, "minus_measured": {"volume": -0.37, "a": -0.078}, "volume_above_measured_percent": -2.5, "magnetic_order": "antiferromagnetic"}, {"method": "revTPSS", "program": "VASP 6.6.1", "values": {"volume": 14.46, "a": 9.321}, "minus_measured": {"volume": -0.38, "a": -0.08}, "volume_above_measured_percent": -2.5, "magnetic_order": "antiferromagnetic"}, {"method": "r²SCAN", "program": "our DFT code", "values": {"volume": 15.05, "a": 9.446}, "minus_measured": {"volume": 0.21, "a": 0.045}, "volume_above_measured_percent": 1.5, "magnetic_order": "antiferromagnetic", "vCPU_hours": 0.97, "longest_run": "Our DFT code, r²SCAN single point (28 atoms, 108 k-points, spin-polarised, light settings): 34 s on 16 vCPUs (AMD EPYC)"}, {"method": "r²SCAN", "program": "VASP 6.6.1", "values": {"volume": 15.08, "a": 9.452}, "minus_measured": {"volume": 0.24, "a": 0.051}, "volume_above_measured_percent": 1.6, "magnetic_order": "antiferromagnetic"}, {"method": "r²SCAN+D3", "program": "our DFT code", "values": {"volume": 14.79, "a": 9.391}, "minus_measured": {"volume": -0.05, "a": -0.01}, "volume_above_measured_percent": -0.3, "magnetic_order": "antiferromagnetic", "vCPU_hours": 0.8, "longest_run": "Our DFT code, r²SCAN+D3 single point (28 atoms, 108 k-points, spin-polarised, light settings): 26 s on 16 vCPUs (AMD EPYC)"}, {"method": "r²SCAN+D4", "program": "our DFT code", "values": {"volume": 14.86, "a": 9.406}, "minus_measured": {"volume": 0.02, "a": 0.005}, "volume_above_measured_percent": 0.2, "magnetic_order": "antiferromagnetic", "vCPU_hours": 0.75, "longest_run": "Our DFT code, r²SCAN+D4 single point with band energies (14 atoms, 6×6×6 k-mesh, bands at 15 k-points, spin-polarised): 28 s on 4 vCPUs (Intel Xeon)"}, {"method": "r²SCAN+rVV10", "program": "our DFT code", "values": {"volume": 14.86, "a": 9.407}, "minus_measured": {"volume": 0.02, "a": 0.006}, "volume_above_measured_percent": 0.2, "magnetic_order": "antiferromagnetic", "vCPU_hours": 0.76, "longest_run": "Our DFT code, r²SCAN+rVV10 single point (28 atoms, 108 k-points, spin-polarised, light settings): 27 s on 16 vCPUs (AMD EPYC)"}, {"method": "r²SCAN-L", "program": "VASP 6.6.1", "values": {"volume": 15.14, "a": 9.465}, "minus_measured": {"volume": 0.3, "a": 0.064}, "volume_above_measured_percent": 2.1, "magnetic_order": "antiferromagnetic"}], "functionals with a Hubbard U": [{"method": "PBE+U", "program": "our DFT code", "values": {"volume": 15.79, "a": 9.599}, "minus_measured": {"volume": 0.95, "a": 0.198}, "volume_above_measured_percent": 6.4, "magnetic_order": "antiferromagnetic", "vCPU_hours": 0.88, "longest_run": "Our DFT code, PBE+U single point (14 atoms, 5×5×5 k-mesh, spin-polarised, light settings): 51 s on 4 vCPUs (Intel Xeon)"}], "hybrid functionals": [{"method": "B3LYP", "program": "our DFT code", "values": {"volume": 16.3, "a": 9.699}, "minus_measured": {"volume": 1.46, "a": 0.298}, "volume_above_measured_percent": 9.8, "magnetic_order": "antiferromagnetic", "vCPU_hours": 5.2, "longest_run": "Our DFT code, B3LYP single point (14 atoms, 4×4×4 k-mesh, spin-polarised): 2.7 min on 16 vCPUs (AMD EPYC)"}, {"method": "HSE06", "program": "our DFT code", "values": {"volume": 15.57, "a": 9.554}, "minus_measured": {"volume": 0.73, "a": 0.153}, "volume_above_measured_percent": 5.0, "magnetic_order": "antiferromagnetic", "vCPU_hours": 3.5, "longest_run": "Our DFT code, HSE06 relaxation (14 atoms, 4×4×4 k-mesh, spin-polarised, 5 steps): 89 s on 16 vCPUs (AMD EPYC)"}, {"method": "HSE06+D3", "program": "our DFT code", "values": {"volume": 15.01, "a": 9.437}, "minus_measured": {"volume": 0.17, "a": 0.036}, "volume_above_measured_percent": 1.2, "magnetic_order": "antiferromagnetic", "vCPU_hours": 4.1, "longest_run": "Our DFT code, HSE06+D3 relaxation (14 atoms, 4×4×4 k-mesh, spin-polarised, 4 steps): 1.9 min on 16 vCPUs (Intel Xeon)"}, {"method": "HSEsol", "program": "our DFT code", "values": {"volume": 15.01, "a": 9.437}, "minus_measured": {"volume": 0.17, "a": 0.036}, "volume_above_measured_percent": 1.2, "magnetic_order": "antiferromagnetic", "vCPU_hours": 4.0, "longest_run": "Our DFT code, HSEsol relaxation (14 atoms, 4×4×4 k-mesh, spin-polarised, 4 steps): 4.3 min on 16 vCPUs (Intel Xeon)"}, {"method": "PBE0", "program": "our DFT code", "values": {"volume": 15.57, "a": 9.553}, "minus_measured": {"volume": 0.73, "a": 0.152}, "volume_above_measured_percent": 4.9, "magnetic_order": "antiferromagnetic", "vCPU_hours": 4.6, "longest_run": "Our DFT code, PBE0 relaxation (14 atoms, 4×4×4 k-mesh, spin-polarised, 5 steps): 3.1 min on 16 vCPUs (Intel Xeon)"}, {"method": "r²SCAN0", "program": "our DFT code", "values": {"volume": 15.65, "a": 9.569}, "minus_measured": {"volume": 0.81, "a": 0.168}, "volume_above_measured_percent": 5.5, "magnetic_order": "antiferromagnetic", "vCPU_hours": 5.3, "longest_run": "Our DFT code, r²SCAN0 relaxation (14 atoms, 4×4×4 k-mesh, spin-polarised, 5 steps): 5.4 min on 16 vCPUs (AMD EPYC)"}, {"method": "r²SCANh", "program": "our DFT code", "values": {"volume": 15.39, "a": 9.516}, "minus_measured": {"volume": 0.55, "a": 0.115}, "volume_above_measured_percent": 3.7, "magnetic_order": "antiferromagnetic", "vCPU_hours": 4.1, "longest_run": "Our DFT code, r²SCANh single point (14 atoms, 4×4×4 k-mesh, spin-polarised): 95 s on 16 vCPUs (AMD EPYC)"}]}, "without_a_value": [{"methods": ["SCAN in VASP"], "why": "Our set-up doesn't run it."}, {"methods": ["r²SCAN in ABINIT"], "why": "It gave no result. The electrons did not reach self-consistency."}]}